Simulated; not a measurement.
{"formula": "NiS", "space_group": "P6_3/mmc", "property": "sound and Debye temperature", "units": {"Debye temperature": "K"}, "notes": ["The starting structure is a measured one from the Crystallography Open Database, with 4 atoms in the primitive cell.", "Each ground state has the lowest of a few collinear magnetic orders, which needn't be the real crystal's.", "A method without structure_from relaxed the crystal itself. Its time sums all of its runs on this crystal, with any search of magnetic orders. A method with structure_from starts from that ground state, whose runs its time leaves out, and so does one with relaxed_again_from, which then relaxes the crystal by its own method. Runs on elements and free atoms, which many crystals share, are mostly left out too. Machines differ, so like runs' times can differ severalfold. K-points are counted before symmetry."], "measured": [{"quantity": "Debye temperature", "value": 373, "conditions": "in the nonmetallic phase below 265 K, from the low-temperature heat capacity", "source": "Coey and Brusetti, Physical Review B, 1974"}], "calculated": {"hybrid functionals": [{"method": "B3LYP, from the polycrystal's moduli", "program": "dft", "structure_from": "B3LYP", "calculation": "small strains in a hybrid", "magnetic_order_of_its_ground_state": "antiferromagnetic", "caution": "Some of these results are doubtful; see the notes after them.", "values": {"Debye temperature": 402}, "minus_measured": {"Debye temperature": 29}, "vCPU_hours": 0.34, "longest_run": "B3LYP relaxation in a fixed cell for the elastic constants (4 atoms, 144 k-points, spin-polarised, 2 steps): 26 s on 16 vCPUs (Intel Xeon)", "notes_on_the_results": {"notes": ["The DFT code strained the relaxed crystal in B3LYP. Its stresses aren't corrected for its coarse k-mesh, since r²SCAN may not hold this insulator's state."]}}, {"method": "HSE06+D3, from the polycrystal's moduli", "program": "dft", "structure_from": "HSE06+D3", "calculation": "small strains in HSE06", "magnetic_order_of_its_ground_state": "antiferromagnetic", "notes": ["The DFT code strained the relaxed crystal in HSE06+D3. Its stresses aren't corrected for its coarse k-mesh, since r²SCAN may not hold this insulator's state."], "caution": "Some of these results are doubtful; see the notes after them.", "values": {"Debye temperature": 454}, "minus_measured": {"Debye temperature": 81}, "vCPU_hours": 0.32, "longest_run": "HSE06+D3 relaxation in a fixed cell for the elastic constants (4 atoms, 196 k-points, spin-polarised, 1 step): 23 s on 16 vCPUs (Intel Xeon)", "notes_on_the_results": {"notes": ["D3's coefficients change steeply with this crystal's size, which may have given it a false cell, energy, modulus or magnetic order."]}}, {"method": "HSE06, from the polycrystal's moduli", "program": "dft", "structure_from": "HSE06", "calculation": "small strains in HSE06", "magnetic_order_of_its_ground_state": "antiferromagnetic", "notes": ["The DFT code strained the relaxed crystal in HSE06. Its stresses aren't corrected for its coarse k-mesh, since r²SCAN may not hold this insulator's state."], "values": {"Debye temperature": 433}, "minus_measured": {"Debye temperature": 60}, "vCPU_hours": 0.39, "longest_run": "HSE06 relaxation in a fixed cell for the elastic constants (4 atoms, 196 k-points, spin-polarised, 3 steps): 29 s on 16 vCPUs (Intel Xeon)"}, {"method": "HSEsol, from the polycrystal's moduli", "program": "dft", "structure_from": "HSEsol", "calculation": "small strains in a hybrid", "magnetic_order_of_its_ground_state": "antiferromagnetic", "caution": "Some of these results are doubtful; see the notes after them.", "values": {"Debye temperature": 452}, "minus_measured": {"Debye temperature": 79}, "vCPU_hours": 1.9, "longest_run": "HSEsol relaxation in a fixed cell for the elastic constants (4 atoms, 196 k-points, spin-polarised, 3 steps): 2.7 min on 16 vCPUs (Intel Xeon)", "notes_on_the_results": {"notes": ["The DFT code strained the relaxed crystal in HSEsol. Its stresses aren't corrected for its coarse k-mesh, since r²SCAN may not hold this insulator's state."]}}, {"method": "PBE0, from the polycrystal's moduli", "program": "dft", "structure_from": "PBE0", "calculation": "small strains in a hybrid", "magnetic_order_of_its_ground_state": "antiferromagnetic", "notes": ["The DFT code strained the relaxed crystal in PBE0. Its stresses aren't corrected for its coarse k-mesh, since r²SCAN may not hold this insulator's state."], "values": {"Debye temperature": 435}, "minus_measured": {"Debye temperature": 62}, "vCPU_hours": 0.34, "longest_run": "PBE0 relaxation in a fixed cell for the elastic constants (4 atoms, 196 k-points, spin-polarised, 3 steps): 28 s on 16 vCPUs (Intel Xeon)"}, {"method": "r²SCAN0, from the polycrystal's moduli", "program": "dft", "structure_from": "r²SCAN0", "calculation": "small strains in a hybrid", "magnetic_order_of_its_ground_state": "antiferromagnetic", "caution": "Some of these results are doubtful; see the notes after them.", "values": {"Debye temperature": 441}, "minus_measured": {"Debye temperature": 68}, "vCPU_hours": 0.4, "longest_run": "r²SCAN0 relaxation in a fixed cell for the elastic constants (4 atoms, 196 k-points, spin-polarised, 3 steps): 24 s on 16 vCPUs (AMD EPYC)", "notes_on_the_results": {"notes": ["The DFT code strained the relaxed crystal in r²SCAN0. Its stresses aren't corrected for its coarse k-mesh, since r²SCAN may not hold this insulator's state."]}}, {"method": "r²SCANh, from the polycrystal's moduli", "program": "dft", "structure_from": "r²SCANh", "calculation": "small strains in a hybrid", "magnetic_order_of_its_ground_state": "antiferromagnetic", "notes": ["The DFT code strained the relaxed crystal in r²SCANh. Its stresses aren't corrected for its coarse k-mesh, since r²SCAN may not hold this insulator's state."], "values": {"Debye temperature": 439}, "minus_measured": {"Debye temperature": 66}, "vCPU_hours": 0.32, "longest_run": "r²SCANh relaxation in a fixed cell for the elastic constants (4 atoms, 196 k-points, spin-polarised, 3 steps): 19 s on 16 vCPUs (AMD EPYC)"}]}}